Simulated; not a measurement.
{"formula": "ScIr2", "space_group": "Fd-3m", "property": "cell", "units": {"volume": "Å³ per atom", "a": "Å"}, "notes": ["The measured volume is a single paper's, mostly at room temperature, and other papers' can differ from it by 1 or 2%.", "A calculated cell leaves out zero-point and thermal expansion, unless its method names them.", "The starting structure is a measured one from the Crystallography Open Database, with 6 atoms in the primitive cell.", "A method without structure_from relaxed the crystal itself. Its time sums all of its runs on this crystal, with any search of magnetic orders. A method with structure_from starts from that ground state, whose runs its time leaves out, and so does one with relaxed_again_from, which then relaxes the crystal by its own method. Runs on elements and free atoms, which many crystals share, are mostly left out too. Machines differ, so like runs' times can differ severalfold. K-points are counted before symmetry."], "measured": [{"quantity": "volume", "value": 16.53, "conditions": "at an unlisted temperature", "source": "Compton and Matthias, Acta Crystallographica 12, 651, 1959; COD 2310175"}, {"quantity": "a", "value": 7.348, "conditions": "at an unlisted temperature", "source": "Compton and Matthias, Acta Crystallographica 12, 651, 1959; COD 2310175"}], "calculated": {"learned potentials": [{"method": "MACE-MPA-0 (a learned potential that was trained on PBE), at its own relaxed structure and not DFT's", "program": "UPET 0.3.1; MACE 0.3.16; ASE 3.30", "calculation": "a look by learned potentials", "values": {"volume": 16.76}, "minus_measured": {"volume": 0.23}, "vCPU_hours": 0.23, "longest_run": "The learned potentials MACE-MPA-0, PET-MAD, PET-OMat and PET-OMATPES, relaxation in each (8 atoms): 33 s on 4 vCPUs (AMD EPYC)", "time_is_shared_with": ["PET-MAD", "PET-OMATPES", "PET-OMat"]}, {"method": "PET-MAD (a learned potential that was trained on r²SCAN), at its own relaxed structure and not DFT's", "program": "UPET 0.3.1; MACE 0.3.16; ASE 3.30", "calculation": "a look by learned potentials", "values": {"volume": 16.59}, "minus_measured": {"volume": 0.06}, "vCPU_hours": 0.23, "longest_run": "The learned potentials MACE-MPA-0, PET-MAD, PET-OMat and PET-OMATPES, relaxation in each (8 atoms): 33 s on 4 vCPUs (AMD EPYC)", "time_is_shared_with": ["PET-OMATPES", "PET-OMat", "MACE-MPA-0"]}, {"method": "PET-OMat (a learned potential that was trained on PBE), at its own relaxed structure and not DFT's", "program": "UPET 0.3.1; MACE 0.3.16; ASE 3.30", "calculation": "a look by learned potentials", "values": {"volume": 16.93}, "minus_measured": {"volume": 0.4}, "vCPU_hours": 0.23, "longest_run": "The learned potentials MACE-MPA-0, PET-MAD, PET-OMat and PET-OMATPES, relaxation in each (8 atoms): 33 s on 4 vCPUs (AMD EPYC)", "time_is_shared_with": ["PET-MAD", "PET-OMATPES", "MACE-MPA-0"]}, {"method": "PET-OMATPES (a learned potential that was trained on r²SCAN), at its own relaxed structure and not DFT's", "program": "UPET 0.3.1; MACE 0.3.16; ASE 3.30", "calculation": "a look by learned potentials", "values": {"volume": 16.69}, "minus_measured": {"volume": 0.16}, "vCPU_hours": 0.23, "longest_run": "The learned potentials MACE-MPA-0, PET-MAD, PET-OMat and PET-OMATPES, relaxation in each (8 atoms): 33 s on 4 vCPUs (AMD EPYC)", "time_is_shared_with": ["PET-MAD", "PET-OMat", "MACE-MPA-0"]}], "the local density approximation": [{"method": "LDA", "program": "our DFT code", "values": {"volume": 16.04, "a": 7.275}, "minus_measured": {"volume": -0.49, "a": -0.073}, "volume_above_measured_percent": -2.9, "vCPU_hours": 0.092, "longest_run": "Our DFT code, LDA single point (12 atoms, 216 k-points, spin-polarised, light settings): 23 s on 4 vCPUs (Intel Xeon)"}], "GGAs": [{"method": "AM05", "program": "VASP 6.6.1", "values": {"volume": 16.29, "a": 7.311}, "minus_measured": {"volume": -0.24, "a": -0.037}, "volume_above_measured_percent": -1.5}, {"method": "BLYP", "program": "our DFT code", "values": {"volume": 17.6, "a": 7.503}, "minus_measured": {"volume": 1.07, "a": 0.155}, "volume_above_measured_percent": 6.5, "vCPU_hours": 0.04, "longest_run": "Our DFT code, BLYP relaxation (6 atoms, 7×7×7 k-mesh, 5 steps): 7 s on 4 vCPUs (Intel Xeon)"}, {"method": "PBE", "program": "VASP 6.6.1", "values": {"volume": 16.9, "a": 7.402}, "minus_measured": {"volume": 0.37, "a": 0.054}, "volume_above_measured_percent": 2.2}, {"method": "PBE", "program": "our DFT code", "values": {"volume": 16.9, "a": 7.403}, "minus_measured": {"volume": 0.37, "a": 0.055}, "volume_above_measured_percent": 2.2, "vCPU_hours": 0.037, "longest_run": "Our DFT code, PBE single point with band energies (6 atoms, 432 k-points, bands at 83 k-points): 7 s on 4 vCPUs (Intel Xeon)"}, {"method": "PBEsol", "program": "our DFT code", "values": {"volume": 16.37, "a": 7.323}, "minus_measured": {"volume": -0.16, "a": -0.025}, "volume_above_measured_percent": -1.0, "vCPU_hours": 0.034, "longest_run": "Our DFT code, PBEsol single point with band energies (6 atoms, 432 k-points, bands at 96 k-points): 6 s on 4 vCPUs (Intel Xeon)"}, {"method": "PBEsol", "program": "VASP 6.6.1", "values": {"volume": 16.37, "a": 7.323}, "minus_measured": {"volume": -0.16, "a": -0.025}, "volume_above_measured_percent": -1.0}, {"method": "revPBE", "program": "our DFT code", "values": {"volume": 17.1, "a": 7.432}, "minus_measured": {"volume": 0.57, "a": 0.084}, "volume_above_measured_percent": 3.5, "vCPU_hours": 0.039, "longest_run": "Our DFT code, revPBE relaxation (6 atoms, 7×7×7 k-mesh, 5 steps): 6 s on 4 vCPUs (Intel Xeon)"}, {"method": "RPBE", "program": "our DFT code", "values": {"volume": 17.18, "a": 7.443}, "minus_measured": {"volume": 0.65, "a": 0.095}, "volume_above_measured_percent": 3.9, "vCPU_hours": 0.039, "longest_run": "Our DFT code, RPBE single point (6 atoms, 5×5×5 k-mesh, spin-polarised): 6 s on 4 vCPUs (Intel Xeon)"}], "GGAs with dispersion forces": [{"method": "BEEF-vdW", "program": "VASP 6.6.1", "values": {"volume": 17.02, "a": 7.42}, "minus_measured": {"volume": 0.49, "a": 0.072}, "volume_above_measured_percent": 3.0}, {"method": "optB86b-vdW", "program": "VASP 6.6.1", "values": {"volume": 16.63, "a": 7.362}, "minus_measured": {"volume": 0.1, "a": 0.014}, "volume_above_measured_percent": 0.6}, {"method": "optB88-vdW", "program": "VASP 6.6.1", "values": {"volume": 16.88, "a": 7.4}, "minus_measured": {"volume": 0.35, "a": 0.052}, "volume_above_measured_percent": 2.1}, {"method": "PBE+D3", "program": "our DFT code", "values": {"volume": 16.45, "a": 7.336}, "minus_measured": {"volume": -0.08, "a": -0.012}, "volume_above_measured_percent": -0.5, "vCPU_hours": 0.037, "longest_run": "Our DFT code, PBE+D3 single point with band energies (6 atoms, 432 k-points, bands at 96 k-points): 6 s on 4 vCPUs (Intel Xeon)"}, {"method": "rev-vdW-DF2", "program": "VASP 6.6.1", "values": {"volume": 16.66, "a": 7.367}, "minus_measured": {"volume": 0.13, "a": 0.019}, "volume_above_measured_percent": 0.8}, {"method": "revPBE+D3", "program": "our DFT code", "values": {"volume": 16.25, "a": 7.306}, "minus_measured": {"volume": -0.28, "a": -0.042}, "volume_above_measured_percent": -1.7, "vCPU_hours": 0.039, "longest_run": "Our DFT code, revPBE+D3 single point with band energies (6 atoms, 8×8×8 k-mesh, bands at 96 k-points): 6 s on 4 vCPUs (Intel Xeon)"}, {"method": "rVV10", "program": "VASP 6.6.1", "values": {"volume": 17.35, "a": 7.467}, "minus_measured": {"volume": 0.82, "a": 0.119}, "volume_above_measured_percent": 5.0}, {"method": "vdW-DF-cx", "program": "VASP 6.6.1", "values": {"volume": 16.45, "a": 7.336}, "minus_measured": {"volume": -0.08, "a": -0.012}, "volume_above_measured_percent": -0.5}, {"method": "vdW-DF2", "program": "VASP 6.6.1", "values": {"volume": 18.13, "a": 7.578}, "minus_measured": {"volume": 1.6, "a": 0.23}, "volume_above_measured_percent": 9.7}, {"method": "vdW-DF3-opt2", "program": "VASP 6.6.1", "values": {"volume": 16.61, "a": 7.36}, "minus_measured": {"volume": 0.08, "a": 0.012}, "volume_above_measured_percent": 0.5}], "meta-GGAs": [{"method": "LAK", "program": "VASP 6.6.1", "values": {"volume": 16.94, "a": 7.408}, "minus_measured": {"volume": 0.41, "a": 0.06}, "volume_above_measured_percent": 2.5}, {"method": "MS2", "program": "VASP 6.6.1", "values": {"volume": 16.38, "a": 7.326}, "minus_measured": {"volume": -0.15, "a": -0.022}, "volume_above_measured_percent": -0.9}, {"method": "revTPSS", "program": "VASP 6.6.1", "values": {"volume": 16.41, "a": 7.33}, "minus_measured": {"volume": -0.12, "a": -0.018}, "volume_above_measured_percent": -0.7}, {"method": "r²SCAN", "program": "our DFT code", "values": {"volume": 16.6, "a": 7.359}, "minus_measured": {"volume": 0.07, "a": 0.011}, "volume_above_measured_percent": 0.4, "vCPU_hours": 0.042, "longest_run": "Our DFT code, r²SCAN single point (6 atoms, 1,024 k-points): 6 s on 4 vCPUs (AMD EPYC)"}, {"method": "r²SCAN", "program": "VASP 6.6.1", "values": {"volume": 16.6, "a": 7.358}, "minus_measured": {"volume": 0.07, "a": 0.01}, "volume_above_measured_percent": 0.4}, {"method": "r²SCAN", "program": "ABINIT 10.8.3", "values": {"volume": 16.65, "a": 7.366}, "minus_measured": {"volume": 0.12, "a": 0.018}, "volume_above_measured_percent": 0.7}, {"method": "r²SCAN+D3", "program": "our DFT code", "values": {"volume": 16.41, "a": 7.33}, "minus_measured": {"volume": -0.12, "a": -0.018}, "volume_above_measured_percent": -0.7, "vCPU_hours": 0.047, "longest_run": "Our DFT code, r²SCAN+D3 single point with band energies (6 atoms, 432 k-points, bands at 96 k-points): 8 s on 4 vCPUs (Intel Xeon)"}, {"method": "r²SCAN+D4", "program": "our DFT code", "values": {"volume": 16.47, "a": 7.339}, "minus_measured": {"volume": -0.06, "a": -0.009}, "volume_above_measured_percent": -0.4, "vCPU_hours": 0.046, "longest_run": "Our DFT code, r²SCAN+D4 relaxation (6 atoms, 7×7×7 k-mesh, 5 steps): 7 s on 4 vCPUs (Intel Xeon)"}, {"method": "r²SCAN+rVV10", "program": "our DFT code", "values": {"volume": 16.46, "a": 7.338}, "minus_measured": {"volume": -0.07, "a": -0.01}, "volume_above_measured_percent": -0.4, "vCPU_hours": 0.052, "longest_run": "Our DFT code, r²SCAN+rVV10 relaxation (6 atoms, 7×7×7 k-mesh, 5 steps): 7 s on 4 vCPUs (Intel Xeon)"}, {"method": "SCAN", "program": "VASP 6.6.1", "values": {"volume": 16.22, "a": 7.302}, "minus_measured": {"volume": -0.31, "a": -0.046}, "volume_above_measured_percent": -1.9}], "hybrid functionals": [{"method": "B3LYP", "program": "our DFT code", "values": {"volume": 17.08, "a": 7.429}, "minus_measured": {"volume": 0.55, "a": 0.081}, "volume_above_measured_percent": 3.3, "vCPU_hours": 0.72, "longest_run": "Our DFT code, B3LYP single point (6 atoms, 5×5×5 k-mesh, spin-polarised): 50 s on 16 vCPUs (Intel Xeon)"}, {"method": "HSE06", "program": "our DFT code", "values": {"volume": 16.47, "a": 7.339}, "minus_measured": {"volume": -0.06, "a": -0.009}, "volume_above_measured_percent": -0.4, "vCPU_hours": 1.1, "longest_run": "Our DFT code, HSE06 single point (6 atoms, 5×5×5 k-mesh, spin-polarised): 91 s on 16 vCPUs (AMD EPYC)"}, {"method": "HSE06", "program": "VASP 6.6.1", "values": {"volume": 16.5, "a": 7.343}, "minus_measured": {"volume": -0.03, "a": -0.005}, "volume_above_measured_percent": -0.2}, {"method": "HSE06+D3", "program": "our DFT code", "values": {"volume": 15.91, "a": 7.255}, "minus_measured": {"volume": -0.62, "a": -0.093}, "volume_above_measured_percent": -3.7, "vCPU_hours": 0.69, "longest_run": "Our DFT code, HSE06+D3 single point (6 atoms, 5×5×5 k-mesh, spin-polarised): 59 s on 16 vCPUs (AMD EPYC)"}, {"method": "HSEsol", "program": "our DFT code", "values": {"volume": 16.15, "a": 7.291}, "minus_measured": {"volume": -0.38, "a": -0.057}, "volume_above_measured_percent": -2.3, "vCPU_hours": 0.53, "longest_run": "Our DFT code, HSEsol relaxation (6 atoms, 5×5×5 k-mesh, 5 steps): 51 s on 16 vCPUs (Intel Xeon)"}, {"method": "PBE0", "program": "our DFT code", "values": {"volume": 16.48, "a": 7.341}, "minus_measured": {"volume": -0.05, "a": -0.007}, "volume_above_measured_percent": -0.3, "vCPU_hours": 0.85, "longest_run": "Our DFT code, PBE0 relaxation (6 atoms, 5×5×5 k-mesh, 4 steps): 54 s on 16 vCPUs (Intel Xeon)"}, {"method": "r²SCAN0", "program": "our DFT code", "values": {"volume": 16.32, "a": 7.317}, "minus_measured": {"volume": -0.21, "a": -0.031}, "volume_above_measured_percent": -1.3, "vCPU_hours": 1.0, "longest_run": "Our DFT code, r²SCAN0 single point (6 atoms, 5×5×5 k-mesh, spin-polarised): 1.8 min on 16 vCPUs (Intel Xeon)"}, {"method": "r²SCANh", "program": "our DFT code", "values": {"volume": 16.49, "a": 7.342}, "minus_measured": {"volume": -0.04, "a": -0.006}, "volume_above_measured_percent": -0.3, "vCPU_hours": 0.93, "longest_run": "Our DFT code, r²SCANh relaxation (6 atoms, 5×5×5 k-mesh, 4 steps): 75 s on 16 vCPUs (AMD EPYC)"}]}, "without_a_value": [{"methods": ["r²SCAN-L in VASP"], "why": "Our set-up doesn't run it."}, {"methods": ["OFR2 in VASP"], "why": "Our set-up doesn't run it."}]}